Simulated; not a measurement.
{"formula": "CeS", "space_group": "Fm-3m", "property": "cell", "units": {"volume": "Å³ per atom", "a": "Å"}, "notes": ["The measured volume is a single paper's, mostly at room temperature, and other papers' can differ from it by 1 or 2%.", "A calculated cell leaves out zero-point and thermal expansion, unless its method names them.", "The starting structure is a measured one from the Crystallography Open Database, with 2 atoms in the primitive cell.", "Each ground state has the lowest of a few collinear magnetic orders, which needn't be the real crystal's.", "A method without structure_from relaxed the crystal itself. Its time sums all of its runs on this crystal, with any search of magnetic orders. A method with structure_from starts from that ground state, whose runs its time leaves out, and so does one with relaxed_again_from, which then relaxes the crystal by its own method. Runs on elements and free atoms, which many crystals share, are mostly left out too. Machines differ, so like runs' times can differ severalfold. K-points are counted before symmetry."], "notes_on_several_methods": [{"methods": ["MACE-MPA-0 (a learned potential that was trained on PBE), at its own relaxed structure and not DFT's", "PET-OMat (a learned potential that was trained on PBE), at its own relaxed structure and not DFT's", "PET-OMATPES (a learned potential that was trained on r²SCAN), at its own relaxed structure and not DFT's", "BLYP", "PBE in our DFT code", "revPBE", "RPBE", "BEEF-vdW", "optB88-vdW", "rev-vdW-DF2", "rVV10", "vdW-DF2", "LAK", "MS2", "r²SCAN", "r²SCAN+D3", "r²SCAN+D4", "r²SCAN+rVV10", "SCAN"], "note": "The ground state's runs didn't search the filling of the open d or f shell, so a state of lower energy, perhaps with a gap, may have been missed."}], "measured": [{"quantity": "volume", "value": 24.11, "conditions": "at an unlisted temperature", "source": "Wyckoff, Crystal Structures, volume 1, 1963; COD 9008614"}, {"quantity": "a", "value": 5.778, "conditions": "at an unlisted temperature", "source": "Wyckoff, Crystal Structures, volume 1, 1963; COD 9008614"}], "calculated": {"learned potentials": [{"method": "MACE-MPA-0 (a learned potential that was trained on PBE), at its own relaxed structure and not DFT's", "program": "UPET 0.3.1; MACE 0.3.16; ASE 3.30", "calculation": "a look by learned potentials", "values": {"volume": 23.12}, "minus_measured": {"volume": -0.99}, "vCPU_hours": 0.24, "longest_run": "The learned potentials MACE-MPA-0, PET-MAD, PET-OMat and PET-OMATPES, relaxation in each (32 atoms): 1.9 min on 4 vCPUs (AMD EPYC)", "time_is_shared_with": ["PET-OMATPES", "PET-OMat"]}, {"method": "PET-OMat (a learned potential that was trained on PBE), at its own relaxed structure and not DFT's", "program": "UPET 0.3.1; MACE 0.3.16; ASE 3.30", "calculation": "a look by learned potentials", "values": {"volume": 23.09}, "minus_measured": {"volume": -1.02}, "vCPU_hours": 0.24, "longest_run": "The learned potentials MACE-MPA-0, PET-MAD, PET-OMat and PET-OMATPES, relaxation in each (32 atoms): 1.9 min on 4 vCPUs (AMD EPYC)", "time_is_shared_with": ["PET-OMATPES", "MACE-MPA-0"]}, {"method": "PET-OMATPES (a learned potential that was trained on r²SCAN), at its own relaxed structure and not DFT's", "program": "UPET 0.3.1; MACE 0.3.16; ASE 3.30", "calculation": "a look by learned potentials", "values": {"volume": 24.41}, "minus_measured": {"volume": 0.3}, "vCPU_hours": 0.24, "longest_run": "The learned potentials MACE-MPA-0, PET-MAD, PET-OMat and PET-OMATPES, relaxation in each (32 atoms): 1.9 min on 4 vCPUs (AMD EPYC)", "time_is_shared_with": ["PET-OMat", "MACE-MPA-0"]}], "the local density approximation": [{"method": "LDA", "program": "our DFT code", "values": {"volume": 21.56, "a": 5.567}, "minus_measured": {"volume": -2.55, "a": -0.211}, "volume_above_measured_percent": -10.6, "magnetic_order": "none", "vCPU_hours": 0.087, "longest_run": "Our DFT code, LDA single point (4 atoms, 864 k-points, spin-polarised, light settings): 20 s on 4 vCPUs (AMD EPYC)"}], "GGAs": [{"method": "AM05", "program": "VASP 6.6.1", "values": {"volume": 21.98, "a": 5.603}, "minus_measured": {"volume": -2.13, "a": -0.175}, "volume_above_measured_percent": -8.8, "magnetic_order": "none"}, {"method": "BLYP", "program": "our DFT code", "values": {"volume": 25.13, "a": 5.858}, "minus_measured": {"volume": 1.02, "a": 0.08}, "volume_above_measured_percent": 4.2, "magnetic_order": "antiferromagnetic", "vCPU_hours": 2.2, "longest_run": "Our DFT code, BLYP relaxation (4 atoms, 2,048 k-points, spin-polarised, 5 steps): 2.7 min on 16 vCPUs (Intel Xeon)"}, {"method": "PBE", "program": "VASP 6.6.1", "values": {"volume": 23.0, "a": 5.688}, "minus_measured": {"volume": -1.11, "a": -0.09}, "volume_above_measured_percent": -4.6, "magnetic_order": "none"}, {"method": "PBE", "program": "our DFT code", "values": {"volume": 23.12, "a": 5.698}, "minus_measured": {"volume": -0.99, "a": -0.08}, "volume_above_measured_percent": -4.1, "magnetic_order": "antiferromagnetic, undecided", "vCPU_hours": 0.41, "longest_run": "Our DFT code, PBE single point with band energies (4 atoms, 2,744 k-points, bands at 205 k-points, spin-polarised): 66 s on 4 vCPUs (Intel Xeon)"}, {"method": "PBEsol", "program": "our DFT code", "values": {"volume": 21.97, "a": 5.601}, "minus_measured": {"volume": -2.14, "a": -0.177}, "volume_above_measured_percent": -8.9, "magnetic_order": "none", "vCPU_hours": 0.11, "longest_run": "Our DFT code, PBEsol single point (4 atoms, 864 k-points, spin-polarised, light settings): 35 s on 4 vCPUs (Intel Xeon)"}, {"method": "PBEsol", "program": "VASP 6.6.1", "values": {"volume": 21.97, "a": 5.602}, "minus_measured": {"volume": -2.14, "a": -0.176}, "volume_above_measured_percent": -8.9, "magnetic_order": "none"}, {"method": "revPBE", "program": "our DFT code", "values": {"volume": 23.64, "a": 5.74}, "minus_measured": {"volume": -0.47, "a": -0.038}, "volume_above_measured_percent": -1.9, "magnetic_order": "antiferromagnetic", "vCPU_hours": 0.48, "longest_run": "Our DFT code, revPBE single point with band energies (4 atoms, 2,744 k-points, bands at 205 k-points, spin-polarised): 45 s on 4 vCPUs (AMD EPYC)"}, {"method": "RPBE", "program": "our DFT code", "values": {"volume": 23.86, "a": 5.758}, "minus_measured": {"volume": -0.25, "a": -0.02}, "volume_above_measured_percent": -1.0, "magnetic_order": "antiferromagnetic", "vCPU_hours": 0.49, "longest_run": "Our DFT code, RPBE relaxation (2 atoms, 16×16×16 k-mesh, spin-polarised, 5 steps): 46 s on 4 vCPUs (Intel Xeon)"}], "GGAs with dispersion forces": [{"method": "BEEF-vdW", "program": "VASP 6.6.1", "values": {"volume": 24.6, "a": 5.817}, "minus_measured": {"volume": 0.49, "a": 0.039}, "volume_above_measured_percent": 2.0, "magnetic_order": "antiferromagnetic, undecided"}, {"method": "optB86b-vdW", "program": "VASP 6.6.1", "values": {"volume": 22.6, "a": 5.655}, "minus_measured": {"volume": -1.51, "a": -0.123}, "volume_above_measured_percent": -6.3, "magnetic_order": "none"}, {"method": "optB88-vdW", "program": "VASP 6.6.1", "values": {"volume": 23.41, "a": 5.721}, "minus_measured": {"volume": -0.7, "a": -0.057}, "volume_above_measured_percent": -2.9, "magnetic_order": "antiferromagnetic"}, {"method": "PBE+D3", "program": "our DFT code", "values": {"volume": 22.16, "a": 5.618}, "minus_measured": {"volume": -1.95, "a": -0.16}, "volume_above_measured_percent": -8.1, "magnetic_order": "none", "vCPU_hours": 0.29, "longest_run": "Our DFT code, PBE+D3 relaxation (4 atoms, 2,744 k-points, spin-polarised, 4 steps): 40 s on 16 vCPUs (AMD EPYC)"}, {"method": "rev-vdW-DF2", "program": "VASP 6.6.1", "values": {"volume": 22.81, "a": 5.672}, "minus_measured": {"volume": -1.3, "a": -0.106}, "volume_above_measured_percent": -5.4, "magnetic_order": "antiferromagnetic"}, {"method": "revPBE+D3", "program": "our DFT code", "values": {"volume": 21.82, "a": 5.589}, "minus_measured": {"volume": -2.29, "a": -0.189}, "volume_above_measured_percent": -9.5, "magnetic_order": "none", "vCPU_hours": 0.12, "longest_run": "Our DFT code, revPBE+D3 single point (4 atoms, 864 k-points, spin-polarised, light settings): 39 s on 4 vCPUs (Intel Xeon)"}, {"method": "rVV10", "program": "VASP 6.6.1", "values": {"volume": 24.0, "a": 5.769}, "minus_measured": {"volume": -0.11, "a": -0.009}, "volume_above_measured_percent": -0.5, "magnetic_order": "antiferromagnetic"}, {"method": "vdW-DF-cx", "program": "VASP 6.6.1", "values": {"volume": 22.23, "a": 5.624}, "minus_measured": {"volume": -1.88, "a": -0.154}, "volume_above_measured_percent": -7.8, "magnetic_order": "none"}, {"method": "vdW-DF2", "program": "VASP 6.6.1", "values": {"volume": 26.55, "a": 5.967}, "minus_measured": {"volume": 2.44, "a": 0.189}, "volume_above_measured_percent": 10.1, "magnetic_order": "antiferromagnetic, undecided"}, {"method": "vdW-DF3-opt2", "program": "VASP 6.6.1", "values": {"volume": 22.55, "a": 5.651}, "minus_measured": {"volume": -1.56, "a": -0.127}, "volume_above_measured_percent": -6.5, "magnetic_order": "none"}], "meta-GGAs": [{"method": "LAK", "program": "VASP 6.6.1", "values": {"volume": 25.65, "a": 5.899}, "minus_measured": {"volume": 1.54, "a": 0.121}, "volume_above_measured_percent": 6.4, "magnetic_order": "antiferromagnetic"}, {"method": "MS2", "program": "VASP 6.6.1", "notes": ["In our tests on magnetic metals, MS2's runs in VASP on one structure settled in states up to 0.17 eV per atom apart."], "values": {"volume": 24.0, "a": 5.769}, "minus_measured": {"volume": -0.11, "a": -0.009}, "volume_above_measured_percent": -0.5, "magnetic_order": "antiferromagnetic"}, {"method": "revTPSS", "program": "VASP 6.6.1", "values": {"volume": 22.59, "a": 5.654}, "minus_measured": {"volume": -1.52, "a": -0.124}, "volume_above_measured_percent": -6.3, "magnetic_order": "none"}, {"method": "r²SCAN", "program": "our DFT code", "values": {"volume": 24.49, "a": 5.808}, "minus_measured": {"volume": 0.38, "a": 0.03}, "volume_above_measured_percent": 1.6, "magnetic_order": "antiferromagnetic", "vCPU_hours": 0.8, "longest_run": "Our DFT code, r²SCAN single point (8 atoms, 1,024 k-points, spin-polarised): 57 s on 16 vCPUs (Intel Xeon)"}, {"method": "r²SCAN", "program": "VASP 6.6.1", "values": {"volume": 24.39, "a": 5.8}, "minus_measured": {"volume": 0.28, "a": 0.022}, "volume_above_measured_percent": 1.1, "magnetic_order": "antiferromagnetic, undecided"}, {"method": "r²SCAN+D3", "program": "our DFT code", "values": {"volume": 24.07, "a": 5.775}, "minus_measured": {"volume": -0.04, "a": -0.003}, "volume_above_measured_percent": -0.2, "magnetic_order": "antiferromagnetic", "vCPU_hours": 0.7, "longest_run": "Our DFT code, r²SCAN+D3 relaxation (4 atoms, 2,048 k-points, spin-polarised, 4 steps): 51 s on 16 vCPUs (AMD EPYC)"}, {"method": "r²SCAN+D4", "program": "our DFT code", "values": {"volume": 24.25, "a": 5.789}, "minus_measured": {"volume": 0.14, "a": 0.011}, "volume_above_measured_percent": 0.6, "magnetic_order": "antiferromagnetic", "vCPU_hours": 0.7, "longest_run": "Our DFT code, r²SCAN+D4 relaxation (4 atoms, 2,048 k-points, spin-polarised, 4 steps): 57 s on 16 vCPUs (AMD EPYC)"}, {"method": "r²SCAN+rVV10", "program": "our DFT code", "values": {"volume": 24.14, "a": 5.78}, "minus_measured": {"volume": 0.03, "a": 0.002}, "volume_above_measured_percent": 0.1, "magnetic_order": "antiferromagnetic", "vCPU_hours": 0.69, "longest_run": "Our DFT code, r²SCAN+rVV10 single point with band energies (8 atoms, 1,024 k-points, bands at 105 k-points, spin-polarised): 47 s on 16 vCPUs (Intel Xeon)"}, {"method": "SCAN", "program": "VASP 6.6.1", "values": {"volume": 24.12, "a": 5.779}, "minus_measured": {"volume": 0.01, "a": 0.001}, "volume_above_measured_percent": 0.0, "magnetic_order": "antiferromagnetic, undecided"}], "hybrid functionals": [{"method": "B3LYP", "program": "our DFT code", "values": {"volume": 25.43, "a": 5.881}, "minus_measured": {"volume": 1.32, "a": 0.103}, "volume_above_measured_percent": 5.4, "magnetic_order": "antiferromagnetic, undecided", "vCPU_hours": 95, "longest_run": "Our DFT code, B3LYP single point, unfinished (8 atoms, 256 k-points, spin-polarised): 5.0 h on 16 vCPUs (AMD EPYC)"}, {"method": "r²SCAN0", "program": "our DFT code", "values": {"volume": 24.45, "a": 5.805}, "minus_measured": {"volume": 0.34, "a": 0.027}, "volume_above_measured_percent": 1.4, "magnetic_order": "antiferromagnetic", "vCPU_hours": 22, "longest_run": "Our DFT code, r²SCAN0 relaxation (8 atoms, 256 k-points, spin-polarised, 4 steps): 29 min on 16 vCPUs (AMD EPYC)"}, {"method": "r²SCANh", "program": "our DFT code", "values": {"volume": 24.49, "a": 5.808}, "minus_measured": {"volume": 0.38, "a": 0.03}, "volume_above_measured_percent": 1.6, "magnetic_order": "antiferromagnetic", "vCPU_hours": 15, "longest_run": "Our DFT code, r²SCANh single point, with its SCF unconverged (8 atoms, 256 k-points, spin-polarised): 18 min on 16 vCPUs (AMD EPYC)"}]}, "without_a_value": [{"methods": ["HSE06 in our DFT code", "HSE06+D3 in our DFT code", "HSEsol in our DFT code", "PBE0 in our DFT code"], "why": "It gave no result. The electrons did not reach self-consistency."}, {"methods": ["r²SCAN in ABINIT"], "why": "Our set-up doesn't run it."}, {"methods": ["r²SCAN-L in VASP", "OFR2 in VASP"], "why": "It gave no result. The electrons settled in another state when the bands were calculated."}, {"methods": ["AFQMC on the volume, on r²SCAN in our DFT code"], "why": "Our set-up doesn't run it: As it's set up here, AFQMC walks closed shells at one k-point, so it takes only an insulator without moments, and this crystal isn't one."}]}